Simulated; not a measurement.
{"formula": "MnV2O4", "space_group": "Fd-3m", "property": "magnetic order and moments", "units": {"spin moment of Mn": "μB", "spin moment of V": "μB"}, "notes": ["A real order can be non-collinear, or repeat over a longer distance than any of the few arrangements that are calculated.", "An ordered moment that is measured by neutrons includes the orbital part, and in an antiferromagnet is lowered by zero-point fluctuations of the spins, while a calculated one is the spin within a sphere.", "An atom's calculated moment is the spin within a sphere whose radius is about 0.4 of its shortest bond. That isn't what is measured: in an ionic crystal it leaves out part of the ion's spin, a tenth in one test. So no difference from a measured moment is worked out.", "The measured volume is a single paper's, mostly at room temperature, and other papers' can differ from it by 1 or 2%.", "A ground state's magnetic order is among collinear orders.", "A ground state's spin moment of Mn is of the spin within an atomic sphere.", "A ground state's spin moment of V is of the spin within an atomic sphere.", "A hybrid's magnetic order is among a few collinear orders from r²SCAN's search.", "The starting structure is a measured one from the Crystallography Open Database, with 14 atoms in the primitive cell.", "The ground states with a U are in r²SCAN+U (U = 1.7 eV on Mn and 1 eV on V) and PBE+U (U = 3.9 eV on Mn and 2.4 eV on V).", "Each ground state has the lowest of a few collinear magnetic orders, which needn't be the real crystal's.", "A method without structure_from relaxed the crystal itself. Its time sums all of its runs on this crystal, with any search of magnetic orders. A method with structure_from starts from that ground state, whose runs its time leaves out, and so does one with relaxed_again_from, which then relaxes the crystal by its own method. Runs on elements and free atoms, which many crystals share, are mostly left out too. Machines differ, so like runs' times can differ severalfold. K-points are counted before symmetry."], "notes_on_several_methods": [{"methods": ["LDA", "AM05", "BLYP", "PBE", "PBEsol", "revPBE", "RPBE", "BEEF-vdW", "optB86b-vdW", "optB88-vdW", "PBE+D3", "rev-vdW-DF2", "revPBE+D3", "rVV10", "vdW-DF-cx", "vdW-DF2", "vdW-DF3-opt2", "revTPSS"], "note": "The ground state's runs didn't search the filling of the open d or f shell, so a state of lower energy, perhaps with a gap, may have been missed."}], "caution": "Some of these results are doubtful; see the notes after them.", "measured": [{"quantity": "magnetic order", "value": "ferrimagnetic", "conditions": "noncollinear, with the V moments canted, at 5 K, by neutron diffraction, on a powder", "source": "Garlea et al., arXiv:0711.1844, 2007"}, {"quantity": "ordered moment of Mn", "value": 4.2, "conditions": "roughly, at 5 K, by neutron diffraction, on a powder", "source": "Garlea et al., arXiv:0711.1844, 2007"}, {"quantity": "ordered moment of V", "value": 1.3, "conditions": "roughly, at 5 K, by neutron diffraction, on a powder", "source": "Garlea et al., arXiv:0711.1844, 2007"}], "calculated": {"the local density approximation": [{"method": "LDA", "program": "our DFT code", "values": {"magnetic order": "ferrimagnetic", "spin moment of Mn": 3.53, "spin moment of V": 0.43}, "volume_above_measured_percent": -11.8, "vCPU_hours": 1.2, "longest_run": "Our DFT code, LDA single point (14 atoms, 5×5×5 k-mesh, spin-polarised, light settings): 1.9 min on 4 vCPUs (Intel Xeon)", "notes_on_the_results": {"notes": ["Its relaxed structure has space group F-43m."]}}], "GGAs": [{"method": "AM05", "program": "VASP 6.6.1", "qualified_as": {"magnetic order": "undecided"}, "values": {"magnetic order": "ferrimagnetic", "spin moment of Mn": 3.57, "spin moment of V": 1.26}, "volume_above_measured_percent": -5.7}, {"method": "BLYP", "program": "our DFT code", "values": {"magnetic order": "ferrimagnetic", "spin moment of Mn": 3.75, "spin moment of V": 1.41}, "volume_above_measured_percent": 1.9, "vCPU_hours": 0.64, "longest_run": "Our DFT code, BLYP single point (28 atoms, 64 k-points, spin-polarised, light settings): 32 s on 4 vCPUs (Intel Xeon)"}, {"method": "PBE", "program": "our DFT code", "qualified_as": {"magnetic order": "undecided"}, "values": {"magnetic order": "ferrimagnetic", "spin moment of Mn": 3.7, "spin moment of V": 1.39}, "volume_above_measured_percent": -1.4, "vCPU_hours": 0.73, "longest_run": "Our DFT code, PBE relaxation (14 atoms, 6×6×6 k-mesh, spin-polarised, 10 steps): 44 s on 16 vCPUs (Intel Xeon)"}, {"method": "PBEsol", "program": "our DFT code", "qualified_as": {"magnetic order": "undecided"}, "values": {"magnetic order": "antiferromagnetic", "spin moment of Mn": 3.56, "spin moment of V": 1.23}, "volume_above_measured_percent": -6.3, "vCPU_hours": 0.8, "longest_run": "Our DFT code, PBEsol relaxation (14 atoms, 7×7×7 k-mesh, spin-polarised, 10 steps): 29 s on 16 vCPUs (AMD EPYC)"}, {"method": "revPBE", "program": "our DFT code", "values": {"magnetic order": "ferrimagnetic", "spin moment of Mn": 3.77, "spin moment of V": 1.42}, "volume_above_measured_percent": 0.9, "vCPU_hours": 0.71, "longest_run": "Our DFT code, revPBE relaxation (14 atoms, 6×6×6 k-mesh, spin-polarised, 10 steps): 48 s on 16 vCPUs (Intel Xeon)"}, {"method": "RPBE", "program": "our DFT code", "values": {"magnetic order": "ferrimagnetic", "spin moment of Mn": 3.8, "spin moment of V": 1.43}, "volume_above_measured_percent": 1.8, "vCPU_hours": 0.43, "longest_run": "Our DFT code, RPBE single point (28 atoms, 64 k-points, spin-polarised, light settings): 30 s on 4 vCPUs (Intel Xeon)"}], "GGAs with dispersion forces": [{"method": "BEEF-vdW", "program": "VASP 6.6.1", "values": {"magnetic order": "ferrimagnetic", "spin moment of Mn": 3.83, "spin moment of V": 1.46}, "volume_above_measured_percent": 0.9}, {"method": "optB86b-vdW", "program": "VASP 6.6.1", "qualified_as": {"magnetic order": "undecided"}, "values": {"magnetic order": "antiferromagnetic", "spin moment of Mn": 3.65, "spin moment of V": 1.3}, "volume_above_measured_percent": -4.0}, {"method": "optB88-vdW", "program": "VASP 6.6.1", "qualified_as": {"magnetic order": "undecided"}, "values": {"magnetic order": "ferrimagnetic", "spin moment of Mn": 3.68, "spin moment of V": 1.38}, "volume_above_measured_percent": -2.3}, {"method": "PBE+D3", "program": "our DFT code", "qualified_as": {"magnetic order": "undecided"}, "caution": "Some of these results are doubtful; see the notes after them.", "values": {"magnetic order": "antiferromagnetic", "spin moment of Mn": 3.63, "spin moment of V": 1.3}, "volume_above_measured_percent": -4.3, "vCPU_hours": 0.66, "longest_run": "Our DFT code, PBE+D3 relaxation (14 atoms, 7×7×7 k-mesh, spin-polarised, 10 steps): 32 s on 16 vCPUs (AMD EPYC)"}, {"method": "rev-vdW-DF2", "program": "VASP 6.6.1", "qualified_as": {"magnetic order": "undecided"}, "values": {"magnetic order": "antiferromagnetic", "spin moment of Mn": 3.64, "spin moment of V": 1.3}, "volume_above_measured_percent": -3.8}, {"method": "revPBE+D3", "program": "our DFT code", "qualified_as": {"magnetic order": "undecided"}, "caution": "Some of these results are doubtful; see the notes after them.", "values": {"magnetic order": "ferrimagnetic", "spin moment of Mn": 3.66, "spin moment of V": 1.37}, "volume_above_measured_percent": -3.9, "vCPU_hours": 0.58, "longest_run": "Our DFT code, revPBE+D3 relaxation (14 atoms, 7×7×7 k-mesh, spin-polarised, 10 steps): 34 s on 16 vCPUs (Intel Xeon)"}, {"method": "rVV10", "program": "VASP 6.6.1", "qualified_as": {"magnetic order": "undecided"}, "values": {"magnetic order": "ferrimagnetic", "spin moment of Mn": 3.67, "spin moment of V": 1.37}, "volume_above_measured_percent": -0.3}, {"method": "vdW-DF-cx", "program": "VASP 6.6.1", "qualified_as": {"magnetic order": "undecided"}, "values": {"magnetic order": "antiferromagnetic", "spin moment of Mn": 3.62, "spin moment of V": 1.29}, "volume_above_measured_percent": -5.0}, {"method": "vdW-DF2", "program": "VASP 6.6.1", "values": {"magnetic order": "ferrimagnetic", "spin moment of Mn": 3.79, "spin moment of V": 1.43}, "volume_above_measured_percent": 4.2}, {"method": "vdW-DF3-opt2", "program": "VASP 6.6.1", "qualified_as": {"magnetic order": "undecided"}, "values": {"magnetic order": "antiferromagnetic", "spin moment of Mn": 3.62, "spin moment of V": 1.28}, "volume_above_measured_percent": -4.3}], "meta-GGAs": [{"method": "LAK", "program": "VASP 6.6.1", "qualified_as": {"magnetic order": "undecided"}, "caution": "Some of these results are doubtful; see the notes after them.", "values": {"magnetic order": "ferrimagnetic", "spin moment of Mn": 3.98, "spin moment of V": 1.56}, "volume_above_measured_percent": 2.0}, {"method": "MS2", "program": "VASP 6.6.1", "qualified_as": {"magnetic order": "undecided"}, "values": {"magnetic order": "ferrimagnetic", "spin moment of Mn": 3.85, "spin moment of V": 1.51}, "volume_above_measured_percent": -1.3, "notes_on_the_results": {"notes": ["Started afresh as the opposed orders were, parallel spins lie at −110 meV per Mn or V atom too, with another filling of the orbitals. So the differences from parallel spins in the list aren't couplings of the spins and aren't counted as such, and the order is in doubt."]}}, {"method": "revTPSS", "program": "VASP 6.6.1", "qualified_as": {"magnetic order": "undecided"}, "values": {"magnetic order": "ferrimagnetic", "spin moment of Mn": 3.74, "spin moment of V": 1.39}, "volume_above_measured_percent": -2.5}, {"method": "r²SCAN", "program": "our DFT code", "qualified_as": {"magnetic order": "undecided"}, "caution": "Some of these results are doubtful; see the notes after them.", "values": {"magnetic order": "ferrimagnetic", "spin moment of Mn": 3.88, "spin moment of V": 1.52}, "volume_above_measured_percent": -1.8, "vCPU_hours": 1.1, "longest_run": "Our DFT code, r²SCAN single point (28 atoms, 64 k-points, spin-polarised, light settings): 59 s on 4 vCPUs (AMD EPYC)"}, {"method": "r²SCAN", "program": "VASP 6.6.1", "qualified_as": {"magnetic order": "undecided"}, "caution": "Some of these results are doubtful; see the notes after them.", "values": {"magnetic order": "ferrimagnetic", "spin moment of Mn": 3.89, "spin moment of V": 1.52}, "volume_above_measured_percent": -1.7}, {"method": "r²SCAN+D3", "program": "our DFT code", "qualified_as": {"magnetic order": "undecided"}, "caution": "Some of these results are doubtful; see the notes after them.", "values": {"magnetic order": "ferrimagnetic", "spin moment of Mn": 3.86, "spin moment of V": 1.51}, "volume_above_measured_percent": -2.9, "vCPU_hours": 1.4, "longest_run": "Our DFT code, r²SCAN+D3 single point (28 atoms, 432 k-points, spin-polarised): 1.8 min on 16 vCPUs (AMD EPYC)"}, {"method": "r²SCAN+D4", "program": "our DFT code", "qualified_as": {"magnetic order": "undecided"}, "caution": "Some of these results are doubtful; see the notes after them.", "values": {"magnetic order": "ferrimagnetic", "spin moment of Mn": 3.86, "spin moment of V": 1.51}, "volume_above_measured_percent": -2.6, "vCPU_hours": 1.6, "longest_run": "Our DFT code, r²SCAN+D4 single point (28 atoms, 256 k-points, spin-polarised): 1.7 min on 16 vCPUs (AMD EPYC)"}, {"method": "r²SCAN+rVV10", "program": "our DFT code", "qualified_as": {"magnetic order": "undecided"}, "caution": "Some of these results are doubtful; see the notes after them.", "values": {"magnetic order": "ferrimagnetic", "spin moment of Mn": 3.86, "spin moment of V": 1.51}, "volume_above_measured_percent": -2.6, "vCPU_hours": 1.6, "longest_run": "Our DFT code, r²SCAN+rVV10 single point (28 atoms, 432 k-points, spin-polarised): 78 s on 16 vCPUs (AMD EPYC)"}, {"method": "SCAN", "program": "VASP 6.6.1", "qualified_as": {"magnetic order": "undecided"}, "caution": "Some of these results are doubtful; see the notes after them.", "values": {"magnetic order": "ferrimagnetic", "spin moment of Mn": 3.88, "spin moment of V": 1.53}, "volume_above_measured_percent": -2.0}], "functionals with a Hubbard U": [{"method": "PBE+U", "program": "our DFT code", "values": {"magnetic order": "antiferromagnetic", "spin moment of Mn": 4.06, "spin moment of V": 1.52}, "volume_above_measured_percent": 4.1, "vCPU_hours": 2.5, "longest_run": "Our DFT code, PBE+U search for the lowest filling of the orbitals (14 atoms, 16 k-points, spin-polarised, light settings): 2.5 min on 4 vCPUs (AMD EPYC)", "notes_on_the_results": {"notes": ["Its relaxed structure has space group I4_1/a."]}}, {"method": "r²SCAN+U", "program": "our DFT code", "values": {"magnetic order": "ferrimagnetic", "spin moment of Mn": 4.02, "spin moment of V": 1.51}, "volume_above_measured_percent": 0.4, "vCPU_hours": 3.6, "longest_run": "Our DFT code, r²SCAN+U search for the lowest filling of the orbitals (14 atoms, 16 k-points, spin-polarised, light settings): 12 min on 4 vCPUs (Intel Xeon)", "notes_on_the_results": {"notes": ["Its relaxed structure has space group I4_1/a."]}}], "hybrid functionals": [{"method": "B3LYP", "program": "our DFT code", "qualified_as": {"magnetic order": "undecided"}, "values": {"magnetic order": "ferrimagnetic", "spin moment of Mn": 4.02, "spin moment of V": 1.56}, "volume_above_measured_percent": 2.1, "vCPU_hours": 8.0, "longest_run": "Our DFT code, B3LYP relaxation (14 atoms, 4×4×4 k-mesh, spin-polarised, 7 steps): 13 min on 16 vCPUs (AMD EPYC)"}, {"method": "HSE06", "program": "our DFT code", "qualified_as": {"magnetic order": "undecided"}, "values": {"magnetic order": "ferrimagnetic", "spin moment of Mn": 4.03, "spin moment of V": 1.56}, "volume_above_measured_percent": -0.4, "vCPU_hours": 9.1, "longest_run": "Our DFT code, HSE06 relaxation (14 atoms, 4×4×4 k-mesh, spin-polarised, 8 steps): 17 min on 16 vCPUs (AMD EPYC)"}, {"method": "HSE06+D3", "program": "our DFT code", "qualified_as": {"magnetic order": "undecided"}, "caution": "Some of these results are doubtful; see the notes after them.", "values": {"magnetic order": "ferrimagnetic", "spin moment of Mn": 3.99, "spin moment of V": 1.54}, "volume_above_measured_percent": -3.0, "vCPU_hours": 9.1, "longest_run": "Our DFT code, HSE06+D3 relaxation (14 atoms, 4×4×4 k-mesh, spin-polarised, 6 steps): 18 min on 16 vCPUs (AMD EPYC)"}, {"method": "HSEsol", "program": "our DFT code", "qualified_as": {"magnetic order": "undecided"}, "values": {"magnetic order": "ferrimagnetic", "spin moment of Mn": 3.98, "spin moment of V": 1.53}, "volume_above_measured_percent": -3.1, "vCPU_hours": 9.1, "longest_run": "Our DFT code, HSEsol relaxation (14 atoms, 4×4×4 k-mesh, spin-polarised, 6 steps): 16 min on 16 vCPUs (Intel Xeon)"}, {"method": "PBE0", "program": "our DFT code", "qualified_as": {"magnetic order": "undecided"}, "values": {"magnetic order": "ferrimagnetic", "spin moment of Mn": 4.03, "spin moment of V": 1.56}, "volume_above_measured_percent": -0.4, "vCPU_hours": 13, "longest_run": "Our DFT code, PBE0 relaxation (14 atoms, 4×4×4 k-mesh, spin-polarised, 8 steps): 30 min on 16 vCPUs (Intel Xeon)"}, {"method": "r²SCAN0", "program": "our DFT code", "qualified_as": {"magnetic order": "undecided"}, "values": {"magnetic order": "ferrimagnetic", "spin moment of Mn": 4.08, "spin moment of V": 1.58}, "volume_above_measured_percent": -0.8, "vCPU_hours": 11, "longest_run": "Our DFT code, r²SCAN0 relaxation (14 atoms, 4×4×4 k-mesh, spin-polarised, 8 steps): 20 min on 16 vCPUs (AMD EPYC)"}, {"method": "r²SCANh", "program": "our DFT code", "qualified_as": {"magnetic order": "undecided"}, "values": {"magnetic order": "ferrimagnetic", "spin moment of Mn": 3.99, "spin moment of V": 1.55}, "volume_above_measured_percent": -1.0, "vCPU_hours": 12, "longest_run": "Our DFT code, r²SCANh relaxation (14 atoms, 4×4×4 k-mesh, spin-polarised, 7 steps): 27 min on 16 vCPUs (AMD EPYC)"}]}, "without_a_value": [{"methods": ["OFR2 in VASP"], "why": "Our set-up doesn't run it."}], "notes_on_the_results": {"notes_on_several_methods": [{"methods": ["PBE+D3", "revPBE+D3", "r²SCAN+D3", "HSE06+D3"], "note": "D3's coefficients change steeply with this crystal's size, which may have given it a false cell, energy, modulus or magnetic order."}, {"methods": ["LAK", "r²SCAN", "r²SCAN+D3", "r²SCAN+D4", "r²SCAN+rVV10", "SCAN"], "note": "This order drops a symmetry axis through the V ions, whose partly filled d level can then take a filling of its orbitals that parallel spins may have missed. So its difference from parallel spins may not be a coupling of the spins and isn't counted as one, and the order is in doubt."}]}}